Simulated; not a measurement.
{"formula": "ReCl3", "space_group": "R-3m", "property": "cell", "units": {"volume": "Å³ per atom", "a": "Å", "c": "Å"}, "notes": ["The measured volume is a single paper's, mostly at room temperature, and other papers' can differ from it by 1 or 2%.", "A calculated cell leaves out zero-point and thermal expansion, unless its method names them.", "The starting structure is a measured one from the Crystallography Open Database, with 24 atoms in the primitive cell.", "A method without structure_from relaxed the crystal itself. Its time sums all of its runs on this crystal, with any search of magnetic orders. A method with structure_from starts from that ground state, whose runs its time leaves out, and so does one with relaxed_again_from, which then relaxes the crystal by its own method. Runs on elements and free atoms, which many crystals share, are mostly left out too. Machines differ, so like runs' times can differ severalfold. K-points are counted before symmetry."], "notes_on_several_methods": [{"methods": ["MACE-MPA-0 (a learned potential that was trained on PBE), at its own relaxed structure and not DFT's", "PET-MAD (a learned potential that was trained on r²SCAN), at its own relaxed structure and not DFT's", "PET-OMat (a learned potential that was trained on PBE), at its own relaxed structure and not DFT's", "PET-OMATPES (a learned potential that was trained on r²SCAN), at its own relaxed structure and not DFT's"], "note": "If its parts are held together only weakly, the volume can be far off, since the energy then changes little with the gaps between them and no potential has dispersion."}], "caution": "Some of these results are doubtful; see the notes after them.", "measured": [{"quantity": "volume", "value": 26.13, "conditions": "at an unlisted temperature", "source": "Cotton and Mague, Inorganic Chemistry 3, 1402, 1964; COD 4343759"}, {"quantity": "a", "value": 10.33, "conditions": "at an unlisted temperature", "source": "Cotton and Mague, Inorganic Chemistry 3, 1402, 1964; COD 4343759"}, {"quantity": "c", "value": 20.36, "conditions": "at an unlisted temperature", "source": "Cotton and Mague, Inorganic Chemistry 3, 1402, 1964; COD 4343759"}], "calculated": {"learned potentials": [{"method": "MACE-MPA-0 (a learned potential that was trained on PBE), at its own relaxed structure and not DFT's", "program": "UPET 0.3.1; MACE 0.3.16; ASE 3.30", "calculation": "a look by learned potentials", "values": {"volume": 29.55}, "minus_measured": {"volume": 3.42}, "vCPU_hours": 0.57, "longest_run": "The learned potentials MACE-MPA-0, PET-MAD, PET-OMat and PET-OMATPES, relaxation in each (40 atoms): 2.4 min on 4 vCPUs (AMD EPYC)", "time_is_shared_with": ["PET-MAD", "PET-OMATPES", "PET-OMat"]}, {"method": "PET-MAD (a learned potential that was trained on r²SCAN), at its own relaxed structure and not DFT's", "program": "UPET 0.3.1; MACE 0.3.16; ASE 3.30", "calculation": "a look by learned potentials", "values": {"volume": 27.13}, "minus_measured": {"volume": 1.0}, "vCPU_hours": 0.57, "longest_run": "The learned potentials MACE-MPA-0, PET-MAD, PET-OMat and PET-OMATPES, relaxation in each (40 atoms): 2.4 min on 4 vCPUs (AMD EPYC)", "time_is_shared_with": ["PET-OMATPES", "PET-OMat", "MACE-MPA-0"]}, {"method": "PET-OMat (a learned potential that was trained on PBE), at its own relaxed structure and not DFT's", "program": "UPET 0.3.1; MACE 0.3.16; ASE 3.30", "calculation": "a look by learned potentials", "values": {"volume": 30.13}, "minus_measured": {"volume": 4.0}, "vCPU_hours": 0.57, "longest_run": "The learned potentials MACE-MPA-0, PET-MAD, PET-OMat and PET-OMATPES, relaxation in each (40 atoms): 2.4 min on 4 vCPUs (AMD EPYC)", "time_is_shared_with": ["PET-MAD", "PET-OMATPES", "MACE-MPA-0"]}, {"method": "PET-OMATPES (a learned potential that was trained on r²SCAN), at its own relaxed structure and not DFT's", "program": "UPET 0.3.1; MACE 0.3.16; ASE 3.30", "calculation": "a look by learned potentials", "values": {"volume": 27.22}, "minus_measured": {"volume": 1.09}, "vCPU_hours": 0.57, "longest_run": "The learned potentials MACE-MPA-0, PET-MAD, PET-OMat and PET-OMATPES, relaxation in each (40 atoms): 2.4 min on 4 vCPUs (AMD EPYC)", "time_is_shared_with": ["PET-MAD", "PET-OMat", "MACE-MPA-0"]}], "the local density approximation": [{"method": "LDA", "program": "our DFT code", "values": {"volume": 24.48, "a": 9.993, "c": 20.378}, "minus_measured": {"volume": -1.65, "a": -0.337, "c": 0.018}, "volume_above_measured_percent": -6.3, "vCPU_hours": 0.37, "longest_run": "Our DFT code, LDA single point (24 atoms, 3×3×3 k-mesh, spin-polarised, light settings): 32 s on 4 vCPUs (AMD EPYC)"}], "GGAs": [{"method": "BLYP", "program": "our DFT code", "caution": "Some of these results are doubtful; see the notes after them.", "values": {"volume": 54.79}, "minus_measured": {"volume": 28.66}, "volume_above_measured_percent": 109.7, "vCPU_hours": 0.98, "longest_run": "Our DFT code, BLYP relaxation (24 atoms, 3×3×3 k-mesh, 29 steps): 54 s on 16 vCPUs (AMD EPYC)"}, {"method": "PBE", "program": "VASP 6.6.1", "caution": "Some of these results are doubtful; see the notes after them.", "values": {"volume": 31.81, "a": 10.34, "c": 24.731}, "minus_measured": {"volume": 5.68, "a": 0.01, "c": 4.371}, "volume_above_measured_percent": 21.7}, {"method": "PBE", "program": "our DFT code", "caution": "Some of these results are doubtful; see the notes after them.", "values": {"volume": 32.0, "a": 10.339, "c": 24.894}, "minus_measured": {"volume": 5.87, "a": 0.009, "c": 4.534}, "volume_above_measured_percent": 22.5, "vCPU_hours": 0.26, "longest_run": "Our DFT code, PBE relaxation (24 atoms, 3×3×3 k-mesh, 10 steps): 28 s on 4 vCPUs (AMD EPYC)"}, {"method": "PBEsol", "program": "our DFT code", "caution": "Some of these results are doubtful; see the notes after them.", "values": {"volume": 28.72, "a": 10.125, "c": 23.287}, "minus_measured": {"volume": 2.59, "a": -0.205, "c": 2.927}, "volume_above_measured_percent": 9.9, "vCPU_hours": 0.32, "longest_run": "Our DFT code, PBEsol relaxation (24 atoms, 3×3×3 k-mesh, 9 steps): 25 s on 4 vCPUs (AMD EPYC)"}, {"method": "revPBE", "program": "our DFT code", "caution": "Some of these results are doubtful; see the notes after them.", "values": {"volume": 39.62}, "minus_measured": {"volume": 13.49}, "volume_above_measured_percent": 51.6, "vCPU_hours": 0.41, "longest_run": "Our DFT code, revPBE relaxation (24 atoms, 3×3×3 k-mesh, 13 steps): 44 s on 4 vCPUs (AMD EPYC)"}, {"method": "RPBE", "program": "our DFT code", "caution": "Some of these results are doubtful; see the notes after them.", "values": {"volume": 35.64, "a": 10.544, "c": 26.657}, "minus_measured": {"volume": 9.51, "a": 0.214, "c": 6.297}, "volume_above_measured_percent": 36.4, "vCPU_hours": 0.3, "longest_run": "Our DFT code, RPBE relaxation (24 atoms, 3×3×3 k-mesh, 9 steps): 31 s on 4 vCPUs (AMD EPYC)"}], "GGAs with dispersion forces": [{"method": "BEEF-vdW", "program": "VASP 6.6.1", "values": {"volume": 27.91, "a": 10.452, "c": 21.241}, "minus_measured": {"volume": 1.78, "a": 0.122, "c": 0.881}, "volume_above_measured_percent": 6.8}, {"method": "optB86b-vdW", "program": "VASP 6.6.1", "values": {"volume": 25.48, "a": 10.228, "c": 20.247}, "minus_measured": {"volume": -0.65, "a": -0.102, "c": -0.113}, "volume_above_measured_percent": -2.5}, {"method": "optB88-vdW", "program": "VASP 6.6.1", "values": {"volume": 25.63, "a": 10.31, "c": 20.044}, "minus_measured": {"volume": -0.5, "a": -0.02, "c": -0.316}, "volume_above_measured_percent": -1.9}, {"method": "PBE+D3", "program": "our DFT code", "values": {"volume": 25.83, "a": 10.227, "c": 20.533}, "minus_measured": {"volume": -0.3, "a": -0.103, "c": 0.173}, "volume_above_measured_percent": -1.1, "vCPU_hours": 0.37, "longest_run": "Our DFT code, PBE+D3 single point (24 atoms, 3×3×3 k-mesh, spin-polarised, light settings): 33 s on 4 vCPUs (AMD EPYC)"}, {"method": "rev-vdW-DF2", "program": "VASP 6.6.1", "values": {"volume": 25.69, "a": 10.231, "c": 20.405}, "minus_measured": {"volume": -0.44, "a": -0.099, "c": 0.045}, "volume_above_measured_percent": -1.7}, {"method": "revPBE+D3", "program": "our DFT code", "values": {"volume": 25.01, "a": 10.255, "c": 19.774}, "minus_measured": {"volume": -1.12, "a": -0.075, "c": -0.586}, "volume_above_measured_percent": -4.3, "vCPU_hours": 0.39, "longest_run": "Our DFT code, revPBE+D3 single point (24 atoms, 3×3×3 k-mesh, spin-polarised, light settings): 32 s on 4 vCPUs (AMD EPYC)"}, {"method": "rVV10", "program": "VASP 6.6.1", "values": {"volume": 25.51, "a": 10.435, "c": 19.475}, "minus_measured": {"volume": -0.62, "a": 0.105, "c": -0.885}, "volume_above_measured_percent": -2.4}, {"method": "vdW-DF-cx", "program": "VASP 6.6.1", "values": {"volume": 26.01, "a": 10.168, "c": 20.915}, "minus_measured": {"volume": -0.12, "a": -0.162, "c": 0.555}, "volume_above_measured_percent": -0.5}, {"method": "vdW-DF2", "program": "VASP 6.6.1", "values": {"volume": 27.49, "a": 10.704, "c": 19.952}, "minus_measured": {"volume": 1.36, "a": 0.374, "c": -0.408}, "volume_above_measured_percent": 5.2}, {"method": "vdW-DF3-opt2", "program": "VASP 6.6.1", "values": {"volume": 25.28, "a": 10.206, "c": 20.182}, "minus_measured": {"volume": -0.85, "a": -0.124, "c": -0.178}, "volume_above_measured_percent": -3.2}], "meta-GGAs": [{"method": "MS2", "program": "VASP 6.6.1", "caution": "Some of these results are doubtful; see the notes after them.", "values": {"volume": 28.66, "a": 10.223, "c": 22.799}, "minus_measured": {"volume": 2.53, "a": -0.107, "c": 2.439}, "volume_above_measured_percent": 9.7}, {"method": "revTPSS", "program": "VASP 6.6.1", "caution": "Some of these results are doubtful; see the notes after them.", "values": {"volume": 35.13}, "minus_measured": {"volume": 9.0}, "volume_above_measured_percent": 34.4}, {"method": "r²SCAN", "program": "our DFT code", "values": {"volume": 27.68, "a": 10.268, "c": 21.83}, "minus_measured": {"volume": 1.55, "a": -0.062, "c": 1.47}, "volume_above_measured_percent": 5.9, "vCPU_hours": 0.49, "longest_run": "Our DFT code, r²SCAN single point with band energies (24 atoms, 3×3×3 k-mesh, bands at 40 k-points): 22 s on 16 vCPUs (Intel Xeon)"}, {"method": "r²SCAN", "program": "VASP 6.6.1", "values": {"volume": 27.62, "a": 10.265, "c": 21.794}, "minus_measured": {"volume": 1.49, "a": -0.065, "c": 1.434}, "volume_above_measured_percent": 5.7}, {"method": "r²SCAN", "program": "ABINIT 10.8.3", "values": {"volume": 28.26, "a": 10.286, "c": 22.206}, "minus_measured": {"volume": 2.13, "a": -0.044, "c": 1.846}, "volume_above_measured_percent": 8.1}, {"method": "r²SCAN+D3", "program": "our DFT code", "values": {"volume": 25.73, "a": 10.23, "c": 20.442}, "minus_measured": {"volume": -0.4, "a": -0.1, "c": 0.082}, "volume_above_measured_percent": -1.5, "vCPU_hours": 0.32, "longest_run": "Our DFT code, r²SCAN+D3 single point (24 atoms, 16 k-points, spin-polarised, light settings): 35 s on 4 vCPUs (AMD EPYC)"}, {"method": "r²SCAN+D4", "program": "our DFT code", "values": {"volume": 26.07, "a": 10.235, "c": 20.692}, "minus_measured": {"volume": -0.06, "a": -0.095, "c": 0.332}, "volume_above_measured_percent": -0.2, "vCPU_hours": 0.42, "longest_run": "Our DFT code, r²SCAN+D4 single point (24 atoms, 3×3×3 k-mesh, spin-polarised): 21 s on 4 vCPUs (AMD EPYC)"}, {"method": "r²SCAN+rVV10", "program": "our DFT code", "values": {"volume": 25.48, "a": 10.215, "c": 20.3}, "minus_measured": {"volume": -0.65, "a": -0.115, "c": -0.06}, "volume_above_measured_percent": -2.5, "vCPU_hours": 0.35, "H100_GPU_hours": 0.00083, "longest_run": "Our DFT code, r²SCAN+rVV10 single point (24 atoms, 16 k-points, spin-polarised, light settings): 53 s on 4 vCPUs (Intel Xeon 6975P-C)"}], "hybrid functionals": [{"method": "B3LYP", "program": "our DFT code", "caution": "Some of these results are doubtful; see the notes after them.", "values": {"volume": 47.58}, "minus_measured": {"volume": 21.45}, "volume_above_measured_percent": 82.1, "vCPU_hours": 2.5, "longest_run": "Our DFT code, B3LYP relaxation (24 atoms, 2×2×2 k-mesh, 18 steps): 3.0 min on 16 vCPUs (AMD EPYC)"}, {"method": "HSE06", "program": "our DFT code", "caution": "Some of these results are doubtful; see the notes after them.", "values": {"volume": 31.33, "a": 10.244, "c": 24.823}, "minus_measured": {"volume": 5.2, "a": -0.086, "c": 4.463}, "volume_above_measured_percent": 19.9, "vCPU_hours": 1.8, "longest_run": "Our DFT code, HSE06 relaxation (24 atoms, 2×2×2 k-mesh, 12 steps): 86 s on 16 vCPUs (AMD EPYC)"}, {"method": "HSE06+D3", "program": "our DFT code", "values": {"volume": 24.68, "a": 10.146, "c": 19.929}, "minus_measured": {"volume": -1.45, "a": -0.184, "c": -0.431}, "volume_above_measured_percent": -5.6, "vCPU_hours": 1.2, "H100_GPU_hours": 0.00083, "longest_run": "Our DFT code, HSE06+D3 relaxation (24 atoms, 16 k-points, 8 steps): 1.7 min on 16 vCPUs (AMD EPYC)"}, {"method": "HSEsol", "program": "our DFT code", "caution": "Some of these results are doubtful; see the notes after them.", "values": {"volume": 28.47, "a": 10.107, "c": 23.172}, "minus_measured": {"volume": 2.34, "a": -0.223, "c": 2.812}, "volume_above_measured_percent": 8.9, "vCPU_hours": 3.1, "longest_run": "Our DFT code, HSEsol relaxation (24 atoms, 2×2×2 k-mesh, 11 steps): 7.4 min on 16 vCPUs (AMD EPYC)"}, {"method": "PBE0", "program": "our DFT code", "caution": "Some of these results are doubtful; see the notes after them.", "values": {"volume": 31.56, "a": 10.245, "c": 24.996}, "minus_measured": {"volume": 5.43, "a": -0.085, "c": 4.636}, "volume_above_measured_percent": 20.8, "vCPU_hours": 1.7, "longest_run": "Our DFT code, PBE0 relaxation (24 atoms, 2×2×2 k-mesh, 10 steps): 1.9 min on 16 vCPUs (Intel Xeon)"}, {"method": "r²SCAN0", "program": "our DFT code", "values": {"volume": 27.56, "a": 10.228, "c": 21.906}, "minus_measured": {"volume": 1.43, "a": -0.102, "c": 1.546}, "volume_above_measured_percent": 5.5, "vCPU_hours": 1.6, "longest_run": "Our DFT code, r²SCAN0 relaxation (24 atoms, 2×2×2 k-mesh, 6 steps): 1.8 min on 16 vCPUs (Intel Xeon)"}, {"method": "r²SCANh", "program": "our DFT code", "values": {"volume": 27.61, "a": 10.252, "c": 21.837}, "minus_measured": {"volume": 1.48, "a": -0.078, "c": 1.477}, "volume_above_measured_percent": 5.6, "vCPU_hours": 1.1, "longest_run": "Our DFT code, r²SCANh relaxation (24 atoms, 2×2×2 k-mesh, 6 steps): 48 s on 16 vCPUs (AMD EPYC)"}]}, "without_a_value": [{"methods": ["HSE06 in VASP"], "why": "Our set-up doesn't run it."}, {"methods": ["AM05 in VASP"], "why": "Our set-up doesn't run it."}, {"methods": ["LAK in VASP"], "why": "Our set-up doesn't run it."}, {"methods": ["PBEsol in VASP"], "why": "Our set-up doesn't run it."}, {"methods": ["SCAN in VASP"], "why": "Our set-up doesn't run it."}, {"methods": ["r²SCAN-L in VASP"], "why": "Our set-up doesn't run it."}, {"methods": ["OFR2 in VASP"], "why": "Our set-up doesn't run it."}], "notes_on_the_results": {"notes_on_several_methods": [{"methods": ["BLYP", "PBE", "PBEsol", "revPBE", "RPBE", "MS2", "revTPSS", "r²SCAN in ABINIT 10.8.3", "B3LYP", "HSE06", "HSEsol", "PBE0"], "note": "Its relaxation moved far from the starting structure, so its bonding may differ from the real crystal's."}, {"methods": ["BLYP", "PBE", "revPBE", "RPBE", "revTPSS", "B3LYP", "PBE0"], "note": "Its layers, chains or molecules are all but unbound in this functional, so its volume probably depends on where the relaxation stopped."}]}}